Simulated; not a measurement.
{"formula": "Mn5Si3", "space_group": "P6_3/mcm", "property": "cell", "units": {"volume": "Å³ per atom", "a": "Å", "c": "Å"}, "notes": ["The measured volume is a single paper's, mostly at room temperature, and other papers' can differ from it by 1 or 2%.", "A calculated cell leaves out zero-point and thermal expansion, unless its method names them.", "The starting structure is a measured one from the Crystallography Open Database, with 16 atoms in the primitive cell.", "Each ground state has the lowest of a few collinear magnetic orders, which needn't be the real crystal's.", "A method without structure_from relaxed the crystal itself. Its time sums all of its runs on this crystal, with any search of magnetic orders. A method with structure_from starts from that ground state, whose runs its time leaves out, and so does one with relaxed_again_from, which then relaxes the crystal by its own method. Runs on elements and free atoms, which many crystals share, are mostly left out too. Machines differ, so like runs' times can differ severalfold. K-points are counted before symmetry."], "measured": [{"quantity": "volume", "value": 12.44, "conditions": "at an unlisted temperature", "source": "Acta Chemica Scandinavica, 1960; COD 9016260"}, {"quantity": "a", "value": 6.91, "conditions": "at an unlisted temperature", "source": "Acta Chemica Scandinavica, 1960; COD 9016260"}, {"quantity": "c", "value": 4.814, "conditions": "at an unlisted temperature", "source": "Acta Chemica Scandinavica, 1960; COD 9016260"}], "calculated": {"learned potentials": [{"method": "MACE-MPA-0 (a learned potential that was trained on PBE), at its own relaxed structure and not DFT's", "program": "UPET 0.3.1; MACE 0.3.16; ASE 3.30", "calculation": "a look by learned potentials", "values": {"volume": 11.76}, "minus_measured": {"volume": -0.68}, "vCPU_hours": 0.28, "longest_run": "The learned potentials MACE-MPA-0, PET-MAD, PET-OMat and PET-OMATPES, relaxation in each (22 atoms): 43 s on 4 vCPUs (Intel Xeon)", "time_is_shared_with": ["PET-OMATPES", "PET-OMat"]}, {"method": "PET-OMat (a learned potential that was trained on PBE), at its own relaxed structure and not DFT's", "program": "UPET 0.3.1; MACE 0.3.16; ASE 3.30", "calculation": "a look by learned potentials", "values": {"volume": 11.71}, "minus_measured": {"volume": -0.73}, "vCPU_hours": 0.28, "longest_run": "The learned potentials MACE-MPA-0, PET-MAD, PET-OMat and PET-OMATPES, relaxation in each (22 atoms): 43 s on 4 vCPUs (Intel Xeon)", "time_is_shared_with": ["PET-OMATPES", "MACE-MPA-0"]}, {"method": "PET-OMATPES (a learned potential that was trained on r²SCAN), at its own relaxed structure and not DFT's", "program": "UPET 0.3.1; MACE 0.3.16; ASE 3.30", "calculation": "a look by learned potentials", "values": {"volume": 12.72}, "minus_measured": {"volume": 0.28}, "vCPU_hours": 0.28, "longest_run": "The learned potentials MACE-MPA-0, PET-MAD, PET-OMat and PET-OMATPES, relaxation in each (22 atoms): 43 s on 4 vCPUs (Intel Xeon)", "time_is_shared_with": ["PET-OMat", "MACE-MPA-0"]}], "the local density approximation": [{"method": "LDA", "program": "our DFT code", "values": {"volume": 10.6, "a": 6.605, "c": 4.49}, "minus_measured": {"volume": -1.84, "a": -0.305, "c": -0.324}, "volume_above_measured_percent": -14.8, "magnetic_order": "none", "vCPU_hours": 1.1, "longest_run": "Our DFT code, LDA single point (16 atoms, 200 k-points, spin-polarised, light settings): 51 s on 4 vCPUs (Intel Xeon)"}], "GGAs": [{"method": "AM05", "program": "VASP 6.6.1", "values": {"volume": 10.92, "a": 6.667, "c": 4.539}, "minus_measured": {"volume": -1.52, "a": -0.243, "c": -0.275}, "volume_above_measured_percent": -12.2, "magnetic_order": "ferrimagnetic, undecided"}, {"method": "BLYP", "program": "our DFT code", "values": {"volume": 12.93, "a": 6.989, "c": 4.892}, "minus_measured": {"volume": 0.49, "a": 0.079, "c": 0.078}, "volume_above_measured_percent": 4.0, "magnetic_order": "ferromagnetic", "vCPU_hours": 1.5, "longest_run": "Our DFT code, BLYP single point (16 atoms, 490 k-points, spin-polarised): 54 s on 4 vCPUs (Intel Xeon)"}, {"method": "PBE", "program": "VASP 6.6.1", "values": {"volume": 11.54, "a": 6.778, "c": 4.64}, "minus_measured": {"volume": -0.9, "a": -0.132, "c": -0.174}, "volume_above_measured_percent": -7.3, "magnetic_order": "ferrimagnetic, undecided"}, {"method": "PBE", "program": "our DFT code", "values": {"volume": 11.54, "a": 6.778, "c": 4.641}, "minus_measured": {"volume": -0.9, "a": -0.132, "c": -0.173}, "volume_above_measured_percent": -7.2, "magnetic_order": "antiferromagnetic", "vCPU_hours": 15, "longest_run": "Our DFT code, PBE single point, with its SCF unconverged (16 atoms, 216 k-points, spin-polarised, light settings): 9.6 min on 4 vCPUs (Intel Xeon)"}, {"method": "PBEsol", "program": "our DFT code", "values": {"volume": 11.03, "a": 6.681, "c": 4.567}, "minus_measured": {"volume": -1.41, "a": -0.229, "c": -0.247}, "volume_above_measured_percent": -11.3, "magnetic_order": "antiferromagnetic, undecided", "vCPU_hours": 9.0, "longest_run": "Our DFT code, PBEsol single point (32 atoms, 144 k-points, spin-polarised, light settings): 6.1 min on 16 vCPUs (Intel Xeon)"}, {"method": "PBEsol", "program": "VASP 6.6.1", "values": {"volume": 11.05, "a": 6.686, "c": 4.569}, "minus_measured": {"volume": -1.39, "a": -0.224, "c": -0.245}, "volume_above_measured_percent": -11.2, "magnetic_order": "antiferromagnetic, undecided"}, {"method": "revPBE", "program": "our DFT code", "values": {"volume": 12.61, "a": 6.947, "c": 4.827}, "minus_measured": {"volume": 0.17, "a": 0.037, "c": 0.013}, "volume_above_measured_percent": 1.3, "magnetic_order": "ferromagnetic", "vCPU_hours": 24, "longest_run": "Our DFT code, revPBE single point (32 atoms, 144 k-points, spin-polarised, light settings): 38 min on 32 vCPUs (Intel Xeon)"}, {"method": "RPBE", "program": "our DFT code", "values": {"volume": 12.72, "a": 6.966, "c": 4.842}, "minus_measured": {"volume": 0.28, "a": 0.056, "c": 0.028}, "volume_above_measured_percent": 2.2, "magnetic_order": "ferromagnetic", "vCPU_hours": 2.0, "longest_run": "Our DFT code, RPBE single point (16 atoms, 200 k-points, spin-polarised, light settings): 3.6 min on 16 vCPUs (AMD EPYC)"}], "GGAs with dispersion forces": [{"method": "BEEF-vdW", "program": "VASP 6.6.1", "values": {"volume": 12.48, "a": 6.925, "c": 4.81}, "minus_measured": {"volume": 0.04, "a": 0.015, "c": -0.004}, "volume_above_measured_percent": 0.3, "magnetic_order": "ferromagnetic"}, {"method": "optB86b-vdW", "program": "VASP 6.6.1", "values": {"volume": 11.33, "a": 6.742, "c": 4.604}, "minus_measured": {"volume": -1.11, "a": -0.168, "c": -0.21}, "volume_above_measured_percent": -9.0, "magnetic_order": "ferrimagnetic"}, {"method": "optB88-vdW", "program": "VASP 6.6.1", "values": {"volume": 11.55, "a": 6.778, "c": 4.644}, "minus_measured": {"volume": -0.89, "a": -0.132, "c": -0.17}, "volume_above_measured_percent": -7.2, "magnetic_order": "antiferromagnetic"}, {"method": "PBE+D3", "program": "our DFT code", "values": {"volume": 11.17, "a": 6.705, "c": 4.589}, "minus_measured": {"volume": -1.27, "a": -0.205, "c": -0.225}, "volume_above_measured_percent": -10.3, "magnetic_order": "antiferromagnetic, undecided", "vCPU_hours": 9.6, "longest_run": "Our DFT code, PBE+D3 single point (32 atoms, 144 k-points, spin-polarised, light settings): 9.3 min on 32 vCPUs (Intel Xeon)"}, {"method": "rev-vdW-DF2", "program": "VASP 6.6.1", "values": {"volume": 11.33, "a": 6.74, "c": 4.609}, "minus_measured": {"volume": -1.11, "a": -0.17, "c": -0.205}, "volume_above_measured_percent": -8.9, "magnetic_order": "ferrimagnetic"}, {"method": "revPBE+D3", "program": "our DFT code", "values": {"volume": 11.01, "a": 6.679, "c": 4.558}, "minus_measured": {"volume": -1.43, "a": -0.231, "c": -0.256}, "volume_above_measured_percent": -11.5, "magnetic_order": "antiferromagnetic, undecided", "vCPU_hours": 19, "longest_run": "Our DFT code, revPBE+D3 relaxation (16 atoms, 288 k-points, spin-polarised, 10 steps): 14 min on 16 vCPUs (AMD EPYC)"}, {"method": "rVV10", "program": "VASP 6.6.1", "values": {"volume": 11.59, "a": 6.781, "c": 4.656}, "minus_measured": {"volume": -0.85, "a": -0.129, "c": -0.158}, "volume_above_measured_percent": -6.8, "magnetic_order": "antiferromagnetic, undecided"}, {"method": "vdW-DF-cx", "program": "VASP 6.6.1", "values": {"volume": 11.2, "a": 6.717, "c": 4.584}, "minus_measured": {"volume": -1.24, "a": -0.193, "c": -0.23}, "volume_above_measured_percent": -10.0, "magnetic_order": "ferrimagnetic"}, {"method": "vdW-DF2", "program": "VASP 6.6.1", "values": {"volume": 13.03, "a": 7.008, "c": 4.9}, "minus_measured": {"volume": 0.59, "a": 0.098, "c": 0.086}, "volume_above_measured_percent": 4.7, "magnetic_order": "ferromagnetic"}, {"method": "vdW-DF3-opt2", "program": "VASP 6.6.1", "values": {"volume": 11.28, "a": 6.732, "c": 4.601}, "minus_measured": {"volume": -1.16, "a": -0.178, "c": -0.213}, "volume_above_measured_percent": -9.3, "magnetic_order": "ferrimagnetic"}], "meta-GGAs": [{"method": "LAK", "program": "VASP 6.6.1", "values": {"volume": 13.26, "a": 7.073, "c": 4.895}, "minus_measured": {"volume": 0.82, "a": 0.163, "c": 0.081}, "volume_above_measured_percent": 6.5, "magnetic_order": "ferromagnetic"}, {"method": "MS2", "program": "VASP 6.6.1", "notes": ["In our tests on magnetic metals, MS2's runs in VASP on one structure settled in states up to 0.17 eV per atom apart."], "values": {"volume": 11.73, "a": 6.795, "c": 4.692}, "minus_measured": {"volume": -0.71, "a": -0.115, "c": -0.122}, "volume_above_measured_percent": -5.8, "magnetic_order": "ferrimagnetic, undecided"}, {"method": "OFR2", "program": "VASP 6.6.1", "values": {"volume": 12.02, "a": 6.845, "c": 4.74}, "minus_measured": {"volume": -0.42, "a": -0.065, "c": -0.074}, "volume_above_measured_percent": -3.4, "magnetic_order": "ferromagnetic"}, {"method": "r²SCAN", "program": "our DFT code", "values": {"volume": 12.65, "a": 6.961, "c": 4.822}, "minus_measured": {"volume": 0.21, "a": 0.051, "c": 0.008}, "volume_above_measured_percent": 1.6, "magnetic_order": "ferromagnetic", "vCPU_hours": 3.3, "longest_run": "Our DFT code, r²SCAN single point, with its SCF unconverged (16 atoms, 200 k-points, spin-polarised, light settings): 5.4 min on 4 vCPUs (AMD EPYC)"}, {"method": "r²SCAN", "program": "VASP 6.6.1", "values": {"volume": 12.64, "a": 6.959, "c": 4.821}, "minus_measured": {"volume": 0.2, "a": 0.049, "c": 0.007}, "volume_above_measured_percent": 1.6, "magnetic_order": "ferromagnetic"}, {"method": "r²SCAN", "program": "ABINIT 10.8.3", "values": {"volume": 12.65, "a": 6.961, "c": 4.825}, "minus_measured": {"volume": 0.21, "a": 0.051, "c": 0.011}, "volume_above_measured_percent": 1.7, "magnetic_order": "ferromagnetic"}, {"method": "r²SCAN+D3", "program": "our DFT code", "values": {"volume": 12.45, "a": 6.926, "c": 4.795}, "minus_measured": {"volume": 0.01, "a": 0.016, "c": -0.019}, "volume_above_measured_percent": 0.1, "magnetic_order": "ferromagnetic", "vCPU_hours": 2.7, "longest_run": "Our DFT code, r²SCAN+D3 relaxation (32 atoms, 96 k-points, spin-polarised, 7 steps): 2.4 min on 16 vCPUs (Intel Xeon)"}, {"method": "r²SCAN+D4", "program": "our DFT code", "values": {"volume": 12.51, "a": 6.937, "c": 4.804}, "minus_measured": {"volume": 0.07, "a": 0.027, "c": -0.01}, "volume_above_measured_percent": 0.6, "magnetic_order": "ferromagnetic", "vCPU_hours": 2.8, "longest_run": "Our DFT code, r²SCAN+D4 single point, with its SCF unconverged (16 atoms, 200 k-points, spin-polarised, light settings): 5.2 min on 4 vCPUs (AMD EPYC)"}, {"method": "r²SCAN+rVV10", "program": "our DFT code", "values": {"volume": 12.54, "a": 6.942, "c": 4.806}, "minus_measured": {"volume": 0.1, "a": 0.032, "c": -0.008}, "volume_above_measured_percent": 0.8, "magnetic_order": "ferromagnetic", "vCPU_hours": 2.8, "H100_GPU_hours": 0.0024, "longest_run": "Our DFT code, r²SCAN+rVV10 single point, with its SCF unconverged (16 atoms, 200 k-points, spin-polarised, light settings): 9.1 min on 4 vCPUs (Intel Xeon Platinum 8488C)"}, {"method": "SCAN", "program": "VASP 6.6.1", "values": {"volume": 12.5, "a": 6.928, "c": 4.813}, "minus_measured": {"volume": 0.06, "a": 0.018, "c": -0.001}, "volume_above_measured_percent": 0.5, "magnetic_order": "ferromagnetic"}], "hybrid functionals": [{"method": "B3LYP", "program": "our DFT code", "values": {"volume": 13.62, "a": 7.115, "c": 4.97}, "minus_measured": {"volume": 1.18, "a": 0.205, "c": 0.156}, "volume_above_measured_percent": 9.5, "magnetic_order": "ferromagnetic", "vCPU_hours": 174, "longest_run": "Our DFT code, B3LYP relaxation (32 atoms, 32 k-points, spin-polarised, 12 steps): 2.9 h on 32 vCPUs (AMD EPYC)"}, {"method": "HSE06", "program": "our DFT code", "values": {"volume": 13.72, "a": 7.153, "c": 4.954}, "minus_measured": {"volume": 1.28, "a": 0.243, "c": 0.14}, "volume_above_measured_percent": 10.3, "magnetic_order": "ferromagnetic, undecided", "vCPU_hours": 74, "longest_run": "Our DFT code, HSE06 relaxation (32 atoms, 32 k-points, spin-polarised, 8 steps): 75 min on 32 vCPUs (AMD EPYC)"}, {"method": "HSE06+D3", "program": "our DFT code", "values": {"volume": 12.77, "a": 6.983, "c": 4.837}, "minus_measured": {"volume": 0.33, "a": 0.073, "c": 0.023}, "volume_above_measured_percent": 2.6, "magnetic_order": "ferromagnetic", "vCPU_hours": 13, "H100_GPU_hours": 0.0014, "longest_run": "Our DFT code, HSE06+D3 relaxation (16 atoms, 80 k-points, spin-polarised, 10 steps): 22 min on 16 vCPUs (AMD EPYC)"}, {"method": "HSEsol", "program": "our DFT code", "values": {"volume": 12.92, "a": 7.009, "c": 4.858}, "minus_measured": {"volume": 0.48, "a": 0.099, "c": 0.044}, "volume_above_measured_percent": 3.8, "magnetic_order": "ferromagnetic", "vCPU_hours": 59, "longest_run": "Our DFT code, HSEsol relaxation (32 atoms, 32 k-points, spin-polarised, 8 steps): 55 min on 32 vCPUs (AMD EPYC)"}, {"method": "PBE0", "program": "our DFT code", "values": {"volume": 13.37, "a": 7.096, "c": 4.905}, "minus_measured": {"volume": 0.93, "a": 0.186, "c": 0.091}, "volume_above_measured_percent": 7.4, "magnetic_order": "ferromagnetic, undecided", "vCPU_hours": 272, "longest_run": "Our DFT code, PBE0 relaxation (32 atoms, 32 k-points, spin-polarised, 10 steps): 6.3 h on 32 vCPUs (Intel Xeon)"}, {"method": "r²SCAN0", "program": "our DFT code", "values": {"volume": 15.05}, "minus_measured": {"volume": 2.61}, "volume_above_measured_percent": 21.0, "magnetic_order": "antiferromagnetic", "vCPU_hours": 284, "longest_run": "Our DFT code, r²SCAN0 relaxation (32 atoms, 32 k-points, spin-polarised, 19 steps): 6.7 h on 32 vCPUs (Intel Xeon)", "notes_on_the_results": {"notes": ["Its relaxed structure has space group P-1."]}}, {"method": "r²SCANh", "program": "our DFT code", "values": {"volume": 13.01, "a": 7.022, "c": 4.875}, "minus_measured": {"volume": 0.57, "a": 0.112, "c": 0.061}, "volume_above_measured_percent": 4.6, "magnetic_order": "ferromagnetic", "vCPU_hours": 101, "longest_run": "Our DFT code, r²SCANh relaxation (32 atoms, 32 k-points, spin-polarised, 10 steps): 2.2 h on 32 vCPUs (Intel Xeon)"}]}, "without_a_value": [{"methods": ["PBE+U in our DFT code"], "why": "Our set-up doesn't run it: PBE+U's Hubbard U and elements' energies were fitted to oxides, and don't hold in an alloy."}, {"methods": ["r²SCAN-L in VASP"], "why": "Our set-up doesn't run it."}]}